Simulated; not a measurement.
{"formula": "LaNi12B6", "space_group": "Cmc2_1", "property": "cell", "units": {"volume": "Å³ per atom", "a": "Å", "b": "Å", "c": "Å"}, "notes": ["The measured volume is a single paper's, mostly at room temperature, and other papers' can differ from it by 1 or 2%.", "A calculated cell leaves out zero-point and thermal expansion, unless its method names them.", "The starting structure is a measured one from the Crystallography Open Database, with 38 atoms in the primitive cell.", "Each ground state has the lowest of a few collinear magnetic orders, which needn't be the real crystal's.", "A method without structure_from relaxed the crystal itself. Its time sums all of its runs on this crystal, with any search of magnetic orders. A method with structure_from starts from that ground state, whose runs its time leaves out, and so does one with relaxed_again_from, which then relaxes the crystal by its own method. Runs on elements and free atoms, which many crystals share, are mostly left out too. Machines differ, so like runs' times can differ severalfold. K-points are counted before symmetry."], "measured": [{"quantity": "volume", "value": 10.37, "conditions": "at an unlisted temperature", "source": "Izvestiya Akademii Nauk SSSR, Neorganicheskie Materialy 26, 2220, 1990; COD 1511616"}, {"quantity": "a", "value": 9.598, "conditions": "at an unlisted temperature", "source": "Izvestiya Akademii Nauk SSSR, Neorganicheskie Materialy 26, 2220, 1990; COD 1511616"}, {"quantity": "b", "value": 7.414, "conditions": "at an unlisted temperature", "source": "Izvestiya Akademii Nauk SSSR, Neorganicheskie Materialy 26, 2220, 1990; COD 1511616"}, {"quantity": "c", "value": 11.075, "conditions": "at an unlisted temperature", "source": "Izvestiya Akademii Nauk SSSR, Neorganicheskie Materialy 26, 2220, 1990; COD 1511616"}], "calculated": {"the local density approximation": [{"method": "LDA", "program": "our DFT code", "values": {"volume": 9.75, "a": 9.413, "b": 7.253, "c": 10.853}, "minus_measured": {"volume": -0.62, "a": -0.185, "b": -0.161, "c": -0.222}, "volume_above_measured_percent": -6.0, "magnetic_order": "none", "vCPU_hours": 3.4, "longest_run": "Our DFT code, LDA single point with band energies (38 atoms, 144 k-points, bands at 129 k-points): 87 s on 16 vCPUs (AMD EPYC)"}], "GGAs": [{"method": "AM05", "program": "VASP 6.6.1", "values": {"volume": 10.02, "a": 9.5, "b": 7.32, "c": 10.952}, "minus_measured": {"volume": -0.35, "a": -0.098, "b": -0.094, "c": -0.123}, "volume_above_measured_percent": -3.4, "magnetic_order": "none"}, {"method": "BLYP", "program": "our DFT code", "values": {"volume": 10.92, "a": 9.757, "b": 7.538, "c": 11.282}, "minus_measured": {"volume": 0.55, "a": 0.159, "b": 0.124, "c": 0.207}, "volume_above_measured_percent": 5.3, "magnetic_order": "none", "vCPU_hours": 1.5, "longest_run": "Our DFT code, BLYP single point with band energies (38 atoms, 144 k-points, bands at 122 k-points): 1.7 min on 16 vCPUs (AMD EPYC)"}, {"method": "PBE", "program": "our DFT code", "values": {"volume": 10.42, "a": 9.618, "b": 7.418, "c": 11.094}, "minus_measured": {"volume": 0.05, "a": 0.02, "b": 0.004, "c": 0.019}, "volume_above_measured_percent": 0.4, "magnetic_order": "none", "vCPU_hours": 3.6, "longest_run": "Our DFT code, PBE single point (76 atoms, 48 k-points, spin-polarised, light settings): 2.1 min on 16 vCPUs (AMD EPYC)"}, {"method": "PBEsol", "program": "our DFT code", "values": {"volume": 10.03, "a": 9.503, "b": 7.324, "c": 10.952}, "minus_measured": {"volume": -0.34, "a": -0.095, "b": -0.09, "c": -0.123}, "volume_above_measured_percent": -3.3, "magnetic_order": "none", "vCPU_hours": 3.6, "longest_run": "Our DFT code, PBEsol single point (76 atoms, 48 k-points, spin-polarised, light settings): 96 s on 16 vCPUs (AMD EPYC)"}, {"method": "revPBE", "program": "our DFT code", "values": {"volume": 10.59, "a": 9.671, "b": 7.461, "c": 11.159}, "minus_measured": {"volume": 0.22, "a": 0.073, "b": 0.047, "c": 0.084}, "volume_above_measured_percent": 2.2, "magnetic_order": "none", "vCPU_hours": 3.8, "longest_run": "Our DFT code, revPBE single point (76 atoms, 48 k-points, spin-polarised, light settings): 2.1 min on 16 vCPUs (AMD EPYC)"}, {"method": "RPBE", "program": "our DFT code", "values": {"volume": 10.66, "a": 9.691, "b": 7.477, "c": 11.183}, "minus_measured": {"volume": 0.29, "a": 0.093, "b": 0.063, "c": 0.108}, "volume_above_measured_percent": 2.8, "magnetic_order": "none", "vCPU_hours": 4.0, "longest_run": "Our DFT code, RPBE single point (76 atoms, 48 k-points, spin-polarised, light settings): 2.0 min on 16 vCPUs (Intel Xeon)"}], "GGAs with dispersion forces": [{"method": "BEEF-vdW", "program": "VASP 6.6.1", "values": {"volume": 10.55, "a": 9.657, "b": 7.45, "c": 11.148}, "minus_measured": {"volume": 0.18, "a": 0.059, "b": 0.036, "c": 0.073}, "volume_above_measured_percent": 1.8, "magnetic_order": "none"}, {"method": "optB86b-vdW", "program": "VASP 6.6.1", "values": {"volume": 10.25, "a": 9.569, "b": 7.377, "c": 11.036}, "minus_measured": {"volume": -0.12, "a": -0.029, "b": -0.037, "c": -0.039}, "volume_above_measured_percent": -1.1, "magnetic_order": "none"}, {"method": "optB88-vdW", "program": "VASP 6.6.1", "values": {"volume": 10.42, "a": 9.62, "b": 7.418, "c": 11.103}, "minus_measured": {"volume": 0.05, "a": 0.022, "b": 0.004, "c": 0.028}, "volume_above_measured_percent": 0.5, "magnetic_order": "none"}, {"method": "PBE+D3", "program": "our DFT code", "values": {"volume": 10.09, "a": 9.521, "b": 7.34, "c": 10.969}, "minus_measured": {"volume": -0.28, "a": -0.077, "b": -0.074, "c": -0.106}, "volume_above_measured_percent": -2.7, "magnetic_order": "none", "vCPU_hours": 4.5, "longest_run": "Our DFT code, PBE+D3 single point (38 atoms, 96 k-points, spin-polarised, light settings): 3.1 min on 16 vCPUs (AMD EPYC)"}, {"method": "rev-vdW-DF2", "program": "VASP 6.6.1", "values": {"volume": 10.26, "a": 9.571, "b": 7.378, "c": 11.039}, "minus_measured": {"volume": -0.11, "a": -0.027, "b": -0.036, "c": -0.036}, "volume_above_measured_percent": -1.1, "magnetic_order": "none"}, {"method": "revPBE+D3", "program": "our DFT code", "values": {"volume": 9.95, "a": 9.483, "b": 7.309, "c": 10.913}, "minus_measured": {"volume": -0.42, "a": -0.115, "b": -0.105, "c": -0.162}, "volume_above_measured_percent": -4.0, "magnetic_order": "none", "vCPU_hours": 3.6, "longest_run": "Our DFT code, revPBE+D3 single point (38 atoms, 96 k-points, spin-polarised, light settings): 92 s on 16 vCPUs (AMD EPYC)"}, {"method": "rVV10", "program": "VASP 6.6.1", "values": {"volume": 10.56, "a": 9.661, "b": 7.451, "c": 11.152}, "minus_measured": {"volume": 0.19, "a": 0.063, "b": 0.037, "c": 0.077}, "volume_above_measured_percent": 1.9, "magnetic_order": "none"}, {"method": "vdW-DF-cx", "program": "VASP 6.6.1", "values": {"volume": 10.14, "a": 9.538, "b": 7.35, "c": 10.995}, "minus_measured": {"volume": -0.23, "a": -0.06, "b": -0.064, "c": -0.08}, "volume_above_measured_percent": -2.2, "magnetic_order": "none"}, {"method": "vdW-DF2", "program": "VASP 6.6.1", "values": {"volume": 11.16, "a": 9.823, "b": 7.593, "c": 11.37}, "minus_measured": {"volume": 0.79, "a": 0.225, "b": 0.179, "c": 0.295}, "volume_above_measured_percent": 7.6, "magnetic_order": "none"}, {"method": "vdW-DF3-opt2", "program": "VASP 6.6.1", "values": {"volume": 10.23, "a": 9.563, "b": 7.372, "c": 11.031}, "minus_measured": {"volume": -0.14, "a": -0.035, "b": -0.042, "c": -0.044}, "volume_above_measured_percent": -1.3, "magnetic_order": "none"}], "meta-GGAs": [{"method": "LAK", "program": "VASP 6.6.1", "values": {"volume": 10.59, "a": 9.662, "b": 7.466, "c": 11.153}, "minus_measured": {"volume": 0.22, "a": 0.064, "b": 0.052, "c": 0.078}, "volume_above_measured_percent": 2.1, "magnetic_order": "none"}, {"method": "MS2", "program": "VASP 6.6.1", "values": {"volume": 10.07, "a": 9.519, "b": 7.327, "c": 10.968}, "minus_measured": {"volume": -0.3, "a": -0.079, "b": -0.087, "c": -0.107}, "volume_above_measured_percent": -2.9, "magnetic_order": "none"}, {"method": "revTPSS", "program": "VASP 6.6.1", "values": {"volume": 10.0, "a": 9.485, "b": 7.317, "c": 10.947}, "minus_measured": {"volume": -0.37, "a": -0.113, "b": -0.097, "c": -0.128}, "volume_above_measured_percent": -3.6, "magnetic_order": "none"}, {"method": "r²SCAN", "program": "our DFT code", "values": {"volume": 10.16, "a": 9.541, "b": 7.353, "c": 11.003}, "minus_measured": {"volume": -0.21, "a": -0.057, "b": -0.061, "c": -0.072}, "volume_above_measured_percent": -2.1, "magnetic_order": "none", "vCPU_hours": 5.5, "longest_run": "Our DFT code, r²SCAN single point (76 atoms, 48 k-points, spin-polarised, light settings): 2.2 min on 16 vCPUs (AMD EPYC)"}, {"method": "r²SCAN", "program": "VASP 6.6.1", "values": {"volume": 10.15, "a": 9.538, "b": 7.349, "c": 11.002}, "minus_measured": {"volume": -0.22, "a": -0.06, "b": -0.065, "c": -0.073}, "volume_above_measured_percent": -2.1, "magnetic_order": "none"}, {"method": "r²SCAN+D3", "program": "our DFT code", "values": {"volume": 10.01, "a": 9.497, "b": 7.318, "c": 10.946}, "minus_measured": {"volume": -0.36, "a": -0.101, "b": -0.096, "c": -0.129}, "volume_above_measured_percent": -3.5, "magnetic_order": "none", "vCPU_hours": 5.2, "longest_run": "Our DFT code, r²SCAN+D3 single point (76 atoms, 48 k-points, spin-polarised, light settings): 2.2 min on 16 vCPUs (AMD EPYC)"}, {"method": "r²SCAN+D4", "program": "our DFT code", "values": {"volume": 10.05, "a": 9.509, "b": 7.328, "c": 10.964}, "minus_measured": {"volume": -0.32, "a": -0.089, "b": -0.086, "c": -0.111}, "volume_above_measured_percent": -3.1, "magnetic_order": "none", "vCPU_hours": 4.6, "longest_run": "Our DFT code, r²SCAN+D4 single point (38 atoms, 96 k-points, spin-polarised, light settings): 2.1 min on 16 vCPUs (AMD EPYC)"}, {"method": "r²SCAN+rVV10", "program": "our DFT code", "values": {"volume": 10.07, "a": 9.515, "b": 7.332, "c": 10.97}, "minus_measured": {"volume": -0.3, "a": -0.083, "b": -0.082, "c": -0.105}, "volume_above_measured_percent": -2.9, "magnetic_order": "none", "vCPU_hours": 4.7, "longest_run": "Our DFT code, r²SCAN+rVV10 single point (76 atoms, 48 k-points, spin-polarised, light settings): 2.2 min on 16 vCPUs (AMD EPYC)"}], "hybrid functionals": [{"method": "B3LYP", "program": "our DFT code", "values": {"volume": 10.54, "a": 9.637, "b": 7.459, "c": 11.143}, "minus_measured": {"volume": 0.17, "a": 0.039, "b": 0.045, "c": 0.068}, "volume_above_measured_percent": 1.6, "magnetic_order": "none", "vCPU_hours": 46, "longest_run": "Our DFT code, B3LYP single point (38 atoms, 32 k-points, spin-polarised): 35 min on 32 vCPUs (AMD EPYC)"}, {"method": "HSE06", "program": "our DFT code", "values": {"volume": 10.13, "a": 9.498, "b": 7.356, "c": 11.022}, "minus_measured": {"volume": -0.24, "a": -0.1, "b": -0.058, "c": -0.053}, "volume_above_measured_percent": -2.3, "magnetic_order": "ferromagnetic", "vCPU_hours": 107, "longest_run": "Our DFT code, HSE06 relaxation (38 atoms, 32 k-points, spin-polarised, 7 steps): 70 min on 32 vCPUs (AMD EPYC)"}, {"method": "HSE06+D3", "program": "our DFT code", "values": {"volume": 9.74, "a": 9.389, "b": 7.258, "c": 10.858}, "minus_measured": {"volume": -0.63, "a": -0.209, "b": -0.156, "c": -0.217}, "volume_above_measured_percent": -6.1, "magnetic_order": "ferromagnetic", "vCPU_hours": 156, "longest_run": "Our DFT code, HSE06+D3 relaxation (38 atoms, 32 k-points, spin-polarised, 7 steps): 2.2 h on 32 vCPUs (Intel Xeon)"}, {"method": "HSEsol", "program": "our DFT code", "values": {"volume": 9.85, "a": 9.436, "b": 7.28, "c": 10.895}, "minus_measured": {"volume": -0.52, "a": -0.162, "b": -0.134, "c": -0.18}, "volume_above_measured_percent": -5.0, "magnetic_order": "ferromagnetic", "vCPU_hours": 87, "longest_run": "Our DFT code, HSEsol relaxation (38 atoms, 32 k-points, spin-polarised, 7 steps): 65 min on 32 vCPUs (AMD EPYC)"}, {"method": "PBE0", "program": "our DFT code", "values": {"volume": 10.09, "a": 9.518, "b": 7.348, "c": 10.967}, "minus_measured": {"volume": -0.28, "a": -0.08, "b": -0.066, "c": -0.108}, "volume_above_measured_percent": -2.7, "magnetic_order": "none", "vCPU_hours": 75, "longest_run": "Our DFT code, PBE0 single point (38 atoms, 32 k-points, spin-polarised): 55 min on 32 vCPUs (AMD EPYC)"}, {"method": "r²SCAN0", "program": "our DFT code", "values": {"volume": 10.01, "a": 9.446, "b": 7.333, "c": 10.98}, "minus_measured": {"volume": -0.36, "a": -0.152, "b": -0.081, "c": -0.095}, "volume_above_measured_percent": -3.5, "magnetic_order": "ferromagnetic", "vCPU_hours": 221, "longest_run": "Our DFT code, r²SCAN0 relaxation (38 atoms, 32 k-points, spin-polarised, 7 steps): 2.6 h on 32 vCPUs (AMD EPYC)"}, {"method": "r²SCANh", "program": "our DFT code", "values": {"volume": 10.06, "a": 9.507, "b": 7.329, "c": 10.973}, "minus_measured": {"volume": -0.31, "a": -0.091, "b": -0.085, "c": -0.102}, "volume_above_measured_percent": -3.0, "magnetic_order": "ferromagnetic, too faint to trust", "vCPU_hours": 111, "longest_run": "Our DFT code, r²SCANh relaxation (38 atoms, 32 k-points, spin-polarised, 6 steps): 91 min on 32 vCPUs (Intel Xeon)"}]}, "without_a_value": [{"methods": ["PBE+U in our DFT code"], "why": "Our set-up doesn't run it: PBE+U's Hubbard U and elements' energies were fitted to oxides, and don't hold in an alloy."}, {"methods": ["SCAN in VASP"], "why": "Our set-up doesn't run it."}, {"methods": ["OFR2 in VASP"], "why": "Our set-up doesn't run it."}]}